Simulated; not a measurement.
{"formula": "Mo", "space_group": "Im-3m", "property": "formation and cohesive energy", "units": {"cohesive energy": "eV per atom"}, "notes": ["A measured cohesive energy includes spin–orbit coupling, which usually lowers it, and which matters only with heavier elements. Zero-point motion, which a calculated one leaves out, lowers it too, unless that has been taken out.", "The measured volume is a single paper's, mostly at room temperature, and other papers' can differ from it by 1 or 2%.", "The starting structure is a measured one from the Crystallography Open Database, with 1 atom in the primitive cell.", "A method without structure_from relaxed the crystal itself. Its time sums all of its runs on this crystal, with any search of magnetic orders. A method with structure_from starts from that ground state, whose runs its time leaves out, and so does one with relaxed_again_from, which then relaxes the crystal by its own method. Runs on elements and free atoms, which many crystals share, are mostly left out too. Machines differ, so like runs' times can differ severalfold. K-points are counted before symmetry."], "measured": [{"quantity": "cohesive energy", "value": 6.84, "conditions": "with the zero-point energy taken out", "source": "quoted by Jana and Śmiga, arXiv:2611.38481, 2026"}], "calculated": {"meta-GGAs": [{"method": "r²SCAN", "program": "our DFT code", "values": {"cohesive energy": 5.63}, "minus_measured": {"cohesive energy": -1.21}, "volume_above_measured_percent": 0.5, "magnetic_order": "none", "vCPU_hours": 0.032, "longest_run": "Our DFT code, r²SCAN relaxation (1 atom, 24×24×24 k-mesh, 4 steps): 11 s on 4 vCPUs (Intel Xeon)"}, {"method": "r²SCAN", "program": "VASP 6.6.1", "values": {"cohesive energy": 5.62}, "minus_measured": {"cohesive energy": -1.22}, "volume_above_measured_percent": 0.5, "magnetic_order": "none"}, {"method": "r²SCAN+rVV10", "program": "our DFT code", "values": {"cohesive energy": 6.0}, "minus_measured": {"cohesive energy": -0.84}, "volume_above_measured_percent": -0.2, "magnetic_order": "none", "vCPU_hours": 0.033, "longest_run": "Our DFT code, r²SCAN+rVV10 relaxation (1 atom, 24×24×24 k-mesh, 4 steps): 15 s on 4 vCPUs (Intel Xeon)"}]}}